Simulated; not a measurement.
{"formula": "MnB", "space_group": "Pnma", "property": "cell", "units": {"volume": "Å³ per atom", "a": "Å", "b": "Å", "c": "Å"}, "notes": ["The measured volume is a single paper's, mostly at room temperature, and other papers' can differ from it by 1 or 2%.", "A calculated cell leaves out zero-point and thermal expansion, unless its method names them.", "The starting structure is a measured one from the Crystallography Open Database, with 8 atoms in the primitive cell.", "Each ground state has the lowest of a few collinear magnetic orders, which needn't be the real crystal's.", "A method without structure_from relaxed the crystal itself. Its time sums all of its runs on this crystal, with any search of magnetic orders. A method with structure_from starts from that ground state, whose runs its time leaves out, and so does one with relaxed_again_from, which then relaxes the crystal by its own method. Runs on elements and free atoms, which many crystals share, are mostly left out too. Machines differ, so like runs' times can differ severalfold. K-points are counted before symmetry."], "measured": [{"quantity": "volume", "value": 8.59, "conditions": "at 300 K", "source": "Bocarsly et al., Chemistry of Materials, 2019; COD 4003013"}, {"quantity": "a", "value": 5.563, "conditions": "at 300 K", "source": "Bocarsly et al., Chemistry of Materials, 2019; COD 4003013"}, {"quantity": "b", "value": 2.977, "conditions": "at 300 K", "source": "Bocarsly et al., Chemistry of Materials, 2019; COD 4003013"}, {"quantity": "c", "value": 4.147, "conditions": "at 300 K", "source": "Bocarsly et al., Chemistry of Materials, 2019; COD 4003013"}], "calculated": {"learned potentials": [{"method": "MACE-MPA-0 (a learned potential that was trained on PBE), at its own relaxed structure and not DFT's", "program": "UPET 0.3.1; MACE 0.3.16; ASE 3.30", "calculation": "a look by learned potentials", "values": {"volume": 7.97}, "minus_measured": {"volume": -0.62}, "vCPU_hours": 0.59, "longest_run": "The learned potentials MACE-MPA-0, PET-MAD, PET-OMat and PET-OMATPES, relaxation in each (28 atoms): 45 s on 4 vCPUs (Intel Xeon)", "time_is_shared_with": ["PET-OMATPES", "PET-OMat"]}, {"method": "PET-OMat (a learned potential that was trained on PBE), at its own relaxed structure and not DFT's", "program": "UPET 0.3.1; MACE 0.3.16; ASE 3.30", "calculation": "a look by learned potentials", "values": {"volume": 8.38}, "minus_measured": {"volume": -0.21}, "vCPU_hours": 0.59, "longest_run": "The learned potentials MACE-MPA-0, PET-MAD, PET-OMat and PET-OMATPES, relaxation in each (28 atoms): 45 s on 4 vCPUs (Intel Xeon)", "time_is_shared_with": ["PET-OMATPES", "MACE-MPA-0"]}, {"method": "PET-OMATPES (a learned potential that was trained on r²SCAN), at its own relaxed structure and not DFT's", "program": "UPET 0.3.1; MACE 0.3.16; ASE 3.30", "calculation": "a look by learned potentials", "values": {"volume": 8.34}, "minus_measured": {"volume": -0.25}, "vCPU_hours": 0.59, "longest_run": "The learned potentials MACE-MPA-0, PET-MAD, PET-OMat and PET-OMATPES, relaxation in each (28 atoms): 45 s on 4 vCPUs (Intel Xeon)", "time_is_shared_with": ["PET-OMat", "MACE-MPA-0"]}], "the local density approximation": [{"method": "LDA", "program": "our DFT code", "values": {"volume": 7.8, "a": 5.293, "b": 2.935, "c": 4.017}, "minus_measured": {"volume": -0.79, "a": -0.27, "b": -0.042, "c": -0.13}, "volume_above_measured_percent": -9.1, "magnetic_order": "ferromagnetic", "vCPU_hours": 1.0, "longest_run": "Our DFT code, LDA single point (16 atoms, 720 k-points, spin-polarised): 37 s on 16 vCPUs (AMD EPYC)"}], "GGAs": [{"method": "AM05", "program": "VASP 6.6.1", "values": {"volume": 8.03, "a": 5.344, "b": 2.957, "c": 4.065}, "minus_measured": {"volume": -0.56, "a": -0.219, "b": -0.02, "c": -0.082}, "volume_above_measured_percent": -6.5, "magnetic_order": "ferromagnetic"}, {"method": "BLYP", "program": "our DFT code", "values": {"volume": 8.65, "a": 5.549, "b": 2.999, "c": 4.157}, "minus_measured": {"volume": 0.06, "a": -0.014, "b": 0.022, "c": 0.01}, "volume_above_measured_percent": 0.7, "magnetic_order": "ferromagnetic", "vCPU_hours": 0.69, "longest_run": "Our DFT code, BLYP relaxation (16 atoms, 280 k-points, spin-polarised, 7 steps): 30 s on 16 vCPUs (AMD EPYC)"}, {"method": "PBE", "program": "VASP 6.6.1", "values": {"volume": 8.33, "a": 5.441, "b": 2.981, "c": 4.111}, "minus_measured": {"volume": -0.26, "a": -0.122, "b": 0.004, "c": -0.036}, "volume_above_measured_percent": -2.9, "magnetic_order": "ferromagnetic"}, {"method": "PBE", "program": "our DFT code", "values": {"volume": 8.33, "a": 5.439, "b": 2.981, "c": 4.11}, "minus_measured": {"volume": -0.26, "a": -0.124, "b": 0.004, "c": -0.037}, "volume_above_measured_percent": -3.0, "magnetic_order": "ferromagnetic", "vCPU_hours": 0.63, "longest_run": "Our DFT code, PBE single point with band energies (8 atoms, 1,296 k-points, bands at 510 k-points, spin-polarised): 20 s on 16 vCPUs (AMD EPYC)"}, {"method": "PBEsol", "program": "our DFT code", "values": {"volume": 8.07, "a": 5.36, "b": 2.961, "c": 4.067}, "minus_measured": {"volume": -0.52, "a": -0.203, "b": -0.016, "c": -0.08}, "volume_above_measured_percent": -6.0, "magnetic_order": "ferromagnetic", "vCPU_hours": 0.72, "longest_run": "Our DFT code, PBEsol single point (32 atoms, 360 k-points, spin-polarised): 17 s on 16 vCPUs (AMD EPYC)"}, {"method": "PBEsol", "program": "VASP 6.6.1", "values": {"volume": 8.08, "a": 5.364, "b": 2.963, "c": 4.069}, "minus_measured": {"volume": -0.51, "a": -0.199, "b": -0.014, "c": -0.078}, "volume_above_measured_percent": -5.9, "magnetic_order": "ferromagnetic"}, {"method": "revPBE", "program": "our DFT code", "values": {"volume": 8.47, "a": 5.48, "b": 2.993, "c": 4.133}, "minus_measured": {"volume": -0.12, "a": -0.083, "b": 0.016, "c": -0.014}, "volume_above_measured_percent": -1.3, "magnetic_order": "ferromagnetic", "vCPU_hours": 0.67, "longest_run": "Our DFT code, revPBE single point (16 atoms, 648 k-points, spin-polarised): 30 s on 16 vCPUs (Intel Xeon)"}, {"method": "RPBE", "program": "our DFT code", "values": {"volume": 8.52, "a": 5.495, "b": 2.997, "c": 4.141}, "minus_measured": {"volume": -0.07, "a": -0.068, "b": 0.02, "c": -0.006}, "volume_above_measured_percent": -0.7, "magnetic_order": "ferromagnetic", "vCPU_hours": 0.75, "longest_run": "Our DFT code, RPBE single point (16 atoms, 240 k-points, spin-polarised, light settings): 34 s on 16 vCPUs (Intel Xeon)"}], "GGAs with dispersion forces": [{"method": "BEEF-vdW", "program": "VASP 6.6.1", "values": {"volume": 8.41, "a": 5.473, "b": 2.979, "c": 4.128}, "minus_measured": {"volume": -0.18, "a": -0.09, "b": 0.002, "c": -0.019}, "volume_above_measured_percent": -2.0, "magnetic_order": "ferromagnetic"}, {"method": "optB86b-vdW", "program": "VASP 6.6.1", "values": {"volume": 8.26, "a": 5.421, "b": 2.973, "c": 4.098}, "minus_measured": {"volume": -0.33, "a": -0.142, "b": -0.004, "c": -0.049}, "volume_above_measured_percent": -3.8, "magnetic_order": "ferromagnetic"}, {"method": "optB88-vdW", "program": "VASP 6.6.1", "values": {"volume": 8.36, "a": 5.46, "b": 2.978, "c": 4.113}, "minus_measured": {"volume": -0.23, "a": -0.103, "b": 0.001, "c": -0.034}, "volume_above_measured_percent": -2.6, "magnetic_order": "ferromagnetic"}, {"method": "PBE+D3", "program": "our DFT code", "values": {"volume": 8.13, "a": 5.387, "b": 2.96, "c": 4.078}, "minus_measured": {"volume": -0.46, "a": -0.176, "b": -0.017, "c": -0.069}, "volume_above_measured_percent": -5.3, "magnetic_order": "ferromagnetic", "vCPU_hours": 0.96, "longest_run": "Our DFT code, PBE+D3 relaxation (32 atoms, 160 k-points, spin-polarised, 6 steps): 66 s on 16 vCPUs (Intel Xeon)"}, {"method": "rev-vdW-DF2", "program": "VASP 6.6.1", "values": {"volume": 8.25, "a": 5.419, "b": 2.972, "c": 4.097}, "minus_measured": {"volume": -0.34, "a": -0.144, "b": -0.005, "c": -0.05}, "volume_above_measured_percent": -3.9, "magnetic_order": "ferromagnetic"}, {"method": "revPBE+D3", "program": "our DFT code", "values": {"volume": 8.07, "a": 5.372, "b": 2.953, "c": 4.07}, "minus_measured": {"volume": -0.52, "a": -0.191, "b": -0.024, "c": -0.077}, "volume_above_measured_percent": -6.0, "magnetic_order": "ferromagnetic", "vCPU_hours": 0.84, "longest_run": "Our DFT code, revPBE+D3 single point (32 atoms, 360 k-points, spin-polarised): 30 s on 16 vCPUs (AMD EPYC)"}, {"method": "rVV10", "program": "VASP 6.6.1", "values": {"volume": 8.36, "a": 5.45, "b": 2.984, "c": 4.113}, "minus_measured": {"volume": -0.23, "a": -0.113, "b": 0.007, "c": -0.034}, "volume_above_measured_percent": -2.6, "magnetic_order": "ferromagnetic"}, {"method": "vdW-DF-cx", "program": "VASP 6.6.1", "values": {"volume": 8.19, "a": 5.396, "b": 2.97, "c": 4.087}, "minus_measured": {"volume": -0.4, "a": -0.167, "b": -0.007, "c": -0.06}, "volume_above_measured_percent": -4.6, "magnetic_order": "ferromagnetic"}, {"method": "vdW-DF2", "program": "VASP 6.6.1", "values": {"volume": 8.72, "a": 5.57, "b": 3.003, "c": 4.171}, "minus_measured": {"volume": 0.13, "a": 0.007, "b": 0.026, "c": 0.024}, "volume_above_measured_percent": 1.6, "magnetic_order": "ferromagnetic"}, {"method": "vdW-DF3-opt2", "program": "VASP 6.6.1", "values": {"volume": 8.21, "a": 5.409, "b": 2.969, "c": 4.091}, "minus_measured": {"volume": -0.38, "a": -0.154, "b": -0.008, "c": -0.056}, "volume_above_measured_percent": -4.3, "magnetic_order": "ferromagnetic"}], "meta-GGAs": [{"method": "LAK", "program": "VASP 6.6.1", "values": {"volume": 8.77, "a": 5.671, "b": 2.954, "c": 4.19}, "minus_measured": {"volume": 0.18, "a": 0.108, "b": -0.023, "c": 0.043}, "volume_above_measured_percent": 2.2, "magnetic_order": "ferromagnetic"}, {"method": "MS2", "program": "VASP 6.6.1", "notes": ["In our tests on magnetic metals, MS2's runs in VASP on one structure settled in states up to 0.17 eV per atom apart."], "values": {"volume": 8.24, "a": 5.504, "b": 2.944, "c": 4.069}, "minus_measured": {"volume": -0.35, "a": -0.059, "b": -0.033, "c": -0.078}, "volume_above_measured_percent": -4.0, "magnetic_order": "ferromagnetic"}, {"method": "revTPSS", "program": "VASP 6.6.1", "values": {"volume": 8.15, "a": 5.398, "b": 2.961, "c": 4.081}, "minus_measured": {"volume": -0.44, "a": -0.165, "b": -0.016, "c": -0.066}, "volume_above_measured_percent": -5.0, "magnetic_order": "ferromagnetic"}, {"method": "r²SCAN", "program": "our DFT code", "values": {"volume": 8.32, "a": 5.482, "b": 2.957, "c": 4.107}, "minus_measured": {"volume": -0.27, "a": -0.081, "b": -0.02, "c": -0.04}, "volume_above_measured_percent": -3.1, "magnetic_order": "ferromagnetic", "vCPU_hours": 1.1, "longest_run": "Our DFT code, r²SCAN relaxation (16 atoms, 324 k-points, spin-polarised, 8 steps): 62 s on 16 vCPUs (AMD EPYC)"}, {"method": "r²SCAN", "program": "VASP 6.6.1", "values": {"volume": 8.34, "a": 5.487, "b": 2.958, "c": 4.109}, "minus_measured": {"volume": -0.25, "a": -0.076, "b": -0.019, "c": -0.038}, "volume_above_measured_percent": -2.9, "magnetic_order": "ferromagnetic"}, {"method": "r²SCAN", "program": "ABINIT 10.8.3", "values": {"volume": 8.35, "a": 5.491, "b": 2.96, "c": 4.112}, "minus_measured": {"volume": -0.24, "a": -0.072, "b": -0.017, "c": -0.035}, "volume_above_measured_percent": -2.7, "magnetic_order": "ferromagnetic"}, {"method": "r²SCAN+D3", "program": "our DFT code", "values": {"volume": 8.23, "a": 5.458, "b": 2.948, "c": 4.093}, "minus_measured": {"volume": -0.36, "a": -0.105, "b": -0.029, "c": -0.054}, "volume_above_measured_percent": -4.1, "magnetic_order": "ferromagnetic", "vCPU_hours": 0.71, "longest_run": "Our DFT code, r²SCAN+D3 single point with band energies (8 atoms, 1,296 k-points, bands at 510 k-points, spin-polarised): 17 s on 16 vCPUs (AMD EPYC)"}, {"method": "r²SCAN+D4", "program": "our DFT code", "values": {"volume": 8.24, "a": 5.46, "b": 2.95, "c": 4.094}, "minus_measured": {"volume": -0.35, "a": -0.103, "b": -0.027, "c": -0.053}, "volume_above_measured_percent": -4.0, "magnetic_order": "ferromagnetic", "vCPU_hours": 0.9, "longest_run": "Our DFT code, r²SCAN+D4 single point (8 atoms, 1,296 k-points, spin-polarised): 23 s on 16 vCPUs (AMD EPYC)"}, {"method": "r²SCAN+rVV10", "program": "our DFT code", "values": {"volume": 8.28, "a": 5.47, "b": 2.953, "c": 4.099}, "minus_measured": {"volume": -0.31, "a": -0.093, "b": -0.024, "c": -0.048}, "volume_above_measured_percent": -3.6, "magnetic_order": "ferromagnetic", "vCPU_hours": 0.86, "longest_run": "Our DFT code, r²SCAN+rVV10 single point (16 atoms, 245 k-points, spin-polarised, light settings): 15 s on 16 vCPUs (Intel Xeon)"}, {"method": "SCAN", "program": "VASP 6.6.1", "values": {"volume": 8.27, "a": 5.467, "b": 2.955, "c": 4.094}, "minus_measured": {"volume": -0.32, "a": -0.096, "b": -0.022, "c": -0.053}, "volume_above_measured_percent": -3.7, "magnetic_order": "ferromagnetic"}], "hybrid functionals": [{"method": "B3LYP", "program": "our DFT code", "values": {"volume": 8.7, "a": 5.668, "b": 2.961, "c": 4.149}, "minus_measured": {"volume": 0.11, "a": 0.105, "b": -0.016, "c": 0.002}, "volume_above_measured_percent": 1.4, "magnetic_order": "ferromagnetic, undecided", "vCPU_hours": 28, "longest_run": "Our DFT code, B3LYP relaxation (16 atoms, 108 k-points, spin-polarised, 11 steps): 50 min on 16 vCPUs (AMD EPYC)"}, {"method": "HSE06", "program": "our DFT code", "values": {"volume": 9.33, "a": 5.875, "b": 2.956, "c": 4.297}, "minus_measured": {"volume": 0.74, "a": 0.312, "b": -0.021, "c": 0.15}, "volume_above_measured_percent": 8.6, "magnetic_order": "ferromagnetic", "vCPU_hours": 22, "longest_run": "Our DFT code, HSE06 relaxation (16 atoms, 108 k-points, spin-polarised, 11 steps): 37 min on 16 vCPUs (AMD EPYC)"}, {"method": "HSE06+D3", "program": "our DFT code", "values": {"volume": 8.91, "a": 5.769, "b": 2.92, "c": 4.231}, "minus_measured": {"volume": 0.32, "a": 0.206, "b": -0.057, "c": 0.084}, "volume_above_measured_percent": 3.8, "magnetic_order": "ferromagnetic", "vCPU_hours": 11, "longest_run": "Our DFT code, HSE06+D3 relaxation (16 atoms, 108 k-points, spin-polarised, 7 steps): 15 min on 16 vCPUs (AMD EPYC)"}, {"method": "HSEsol", "program": "our DFT code", "values": {"volume": 8.92, "a": 5.764, "b": 2.926, "c": 4.229}, "minus_measured": {"volume": 0.33, "a": 0.201, "b": -0.051, "c": 0.082}, "volume_above_measured_percent": 3.9, "magnetic_order": "ferromagnetic", "vCPU_hours": 14, "longest_run": "Our DFT code, HSEsol relaxation (16 atoms, 108 k-points, spin-polarised, 7 steps): 17 min on 16 vCPUs (AMD EPYC)"}, {"method": "PBE0", "program": "our DFT code", "values": {"volume": 9.2, "a": 5.838, "b": 2.946, "c": 4.278}, "minus_measured": {"volume": 0.61, "a": 0.275, "b": -0.031, "c": 0.131}, "volume_above_measured_percent": 7.2, "magnetic_order": "ferromagnetic", "vCPU_hours": 25, "longest_run": "Our DFT code, PBE0 relaxation (16 atoms, 108 k-points, spin-polarised, 9 steps): 36 min on 16 vCPUs (AMD EPYC)"}, {"method": "r²SCAN0", "program": "our DFT code", "values": {"volume": 9.62, "a": 5.953, "b": 2.967, "c": 4.357}, "minus_measured": {"volume": 1.03, "a": 0.39, "b": -0.01, "c": 0.21}, "volume_above_measured_percent": 12.1, "magnetic_order": "ferromagnetic, undecided", "vCPU_hours": 36, "longest_run": "Our DFT code, r²SCAN0 relaxation (16 atoms, 108 k-points, spin-polarised, 12 steps): 45 min on 16 vCPUs (AMD EPYC)"}, {"method": "r²SCANh", "program": "our DFT code", "values": {"volume": 8.41, "a": 5.56, "b": 2.942, "c": 4.112}, "minus_measured": {"volume": -0.18, "a": -0.003, "b": -0.035, "c": -0.035}, "volume_above_measured_percent": -2.1, "magnetic_order": "ferromagnetic", "vCPU_hours": 11, "longest_run": "Our DFT code, r²SCANh relaxation (16 atoms, 108 k-points, spin-polarised, 9 steps): 18 min on 16 vCPUs (AMD EPYC)"}]}, "without_a_value": [{"methods": ["PBE+U in our DFT code"], "why": "Our set-up doesn't run it: PBE+U's Hubbard U and elements' energies were fitted to oxides, and don't hold in an alloy."}, {"methods": ["r²SCAN-L in VASP"], "why": "Our set-up doesn't run it."}, {"methods": ["OFR2 in VASP"], "why": "Our set-up doesn't run it."}]}